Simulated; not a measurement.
{"formula": "CeN", "space_group": "Fm-3m", "property": "cell", "units": {"volume": "Å³ per atom", "a": "Å"}, "notes": ["The measured volume is a single paper's, mostly at room temperature, and other papers' can differ from it by 1 or 2%.", "A calculated cell leaves out zero-point and thermal expansion, unless its method names them.", "The starting structure is a measured one from the Crystallography Open Database, with 2 atoms in the primitive cell.", "Each ground state has the lowest of a few collinear magnetic orders, which needn't be the real crystal's.", "A method without structure_from relaxed the crystal itself. Its time sums all of its runs on this crystal, with any search of magnetic orders. A method with structure_from starts from that ground state, whose runs its time leaves out, and so does one with relaxed_again_from, which then relaxes the crystal by its own method. Runs on elements and free atoms, which many crystals share, are mostly left out too. Machines differ, so like runs' times can differ severalfold. K-points are counted before symmetry."], "measured": [{"quantity": "volume", "value": 15.73, "conditions": "at an unlisted temperature", "source": "Wyckoff, Crystal Structures, volume 1, 1963; COD 9008612"}, {"quantity": "a", "value": 5.011, "conditions": "at an unlisted temperature", "source": "Wyckoff, Crystal Structures, volume 1, 1963; COD 9008612"}], "calculated": {"learned potentials": [{"method": "MACE-MPA-0 (a learned potential that was trained on PBE), at its own relaxed structure and not DFT's", "program": "UPET 0.3.1; MACE 0.3.16; ASE 3.30", "calculation": "a look by learned potentials", "values": {"volume": 16.05}, "minus_measured": {"volume": 0.32}, "vCPU_hours": 0.16, "longest_run": "The learned potentials MACE-MPA-0, PET-OMat and PET-OMATPES, relaxation in each (7 atoms): 23 s on 4 vCPUs (Intel Xeon)", "time_is_shared_with": ["PET-OMATPES", "PET-OMat"]}, {"method": "PET-OMat (a learned potential that was trained on PBE), at its own relaxed structure and not DFT's", "program": "UPET 0.3.1; MACE 0.3.16; ASE 3.30", "calculation": "a look by learned potentials", "values": {"volume": 16.09}, "minus_measured": {"volume": 0.36}, "vCPU_hours": 0.16, "longest_run": "The learned potentials MACE-MPA-0, PET-OMat and PET-OMATPES, relaxation in each (7 atoms): 23 s on 4 vCPUs (Intel Xeon)", "time_is_shared_with": ["PET-OMATPES", "MACE-MPA-0"]}, {"method": "PET-OMATPES (a learned potential that was trained on r²SCAN), at its own relaxed structure and not DFT's", "program": "UPET 0.3.1; MACE 0.3.16; ASE 3.30", "calculation": "a look by learned potentials", "values": {"volume": 16.04}, "minus_measured": {"volume": 0.31}, "vCPU_hours": 0.16, "longest_run": "The learned potentials MACE-MPA-0, PET-OMat and PET-OMATPES, relaxation in each (7 atoms): 23 s on 4 vCPUs (Intel Xeon)", "time_is_shared_with": ["PET-OMat", "MACE-MPA-0"]}], "the local density approximation": [{"method": "LDA", "program": "our DFT code", "values": {"volume": 15.25, "a": 4.96}, "minus_measured": {"volume": -0.48, "a": -0.051}, "volume_above_measured_percent": -3.0, "magnetic_order": "none", "vCPU_hours": 0.042, "longest_run": "Our DFT code, LDA single point (4 atoms, 864 k-points, spin-polarised, light settings): 10 s on 4 vCPUs (AMD EPYC)"}], "GGAs": [{"method": "AM05", "program": "VASP 6.6.1", "values": {"volume": 15.53, "a": 4.99}, "minus_measured": {"volume": -0.2, "a": -0.021}, "volume_above_measured_percent": -1.3, "magnetic_order": "none"}, {"method": "BLYP", "program": "our DFT code", "values": {"volume": 17.04, "a": 5.147}, "minus_measured": {"volume": 1.31, "a": 0.136}, "volume_above_measured_percent": 8.4, "magnetic_order": "ferromagnetic, undecided", "vCPU_hours": 0.51, "longest_run": "Our DFT code, BLYP relaxation (4 atoms, 4,000 k-points, spin-polarised, 5 steps): 33 s on 16 vCPUs (AMD EPYC)"}, {"method": "PBE", "program": "VASP 6.6.1", "values": {"volume": 16.16, "a": 5.057}, "minus_measured": {"volume": 0.43, "a": 0.046}, "volume_above_measured_percent": 2.8, "magnetic_order": "ferromagnetic, undecided"}, {"method": "PBE", "program": "our DFT code", "values": {"volume": 16.13, "a": 5.053}, "minus_measured": {"volume": 0.4, "a": 0.042}, "volume_above_measured_percent": 2.5, "magnetic_order": "ferromagnetic, undecided", "vCPU_hours": 0.53, "longest_run": "Our DFT code, PBE single point (4 atoms, 256 k-points, spin-polarised, light settings): 56 s on 4 vCPUs (Intel Xeon)"}, {"method": "PBEsol", "program": "our DFT code", "values": {"volume": 15.52, "a": 4.989}, "minus_measured": {"volume": -0.21, "a": -0.022}, "volume_above_measured_percent": -1.3, "magnetic_order": "none", "vCPU_hours": 0.049, "longest_run": "Our DFT code, PBEsol single point (4 atoms, 864 k-points, spin-polarised, light settings): 14 s on 4 vCPUs (AMD EPYC)"}, {"method": "PBEsol", "program": "VASP 6.6.1", "values": {"volume": 15.54, "a": 4.991}, "minus_measured": {"volume": -0.19, "a": -0.02}, "volume_above_measured_percent": -1.2, "magnetic_order": "none"}, {"method": "revPBE", "program": "our DFT code", "values": {"volume": 16.39, "a": 5.081}, "minus_measured": {"volume": 0.66, "a": 0.07}, "volume_above_measured_percent": 4.2, "magnetic_order": "ferromagnetic", "vCPU_hours": 0.3, "longest_run": "Our DFT code, revPBE single point (4 atoms, 256 k-points, spin-polarised, light settings): 25 s on 4 vCPUs (AMD EPYC)"}, {"method": "RPBE", "program": "our DFT code", "values": {"volume": 16.5, "a": 5.092}, "minus_measured": {"volume": 0.77, "a": 0.081}, "volume_above_measured_percent": 4.9, "magnetic_order": "ferromagnetic", "vCPU_hours": 0.39, "longest_run": "Our DFT code, RPBE single point (4 atoms, 864 k-points, spin-polarised, light settings): 22 s on 4 vCPUs (AMD EPYC)"}], "GGAs with dispersion forces": [{"method": "BEEF-vdW", "program": "VASP 6.6.1", "values": {"volume": 16.74, "a": 5.116}, "minus_measured": {"volume": 1.01, "a": 0.105}, "volume_above_measured_percent": 6.4, "magnetic_order": "ferromagnetic"}, {"method": "optB86b-vdW", "program": "VASP 6.6.1", "values": {"volume": 15.91, "a": 5.03}, "minus_measured": {"volume": 0.18, "a": 0.019}, "volume_above_measured_percent": 1.2, "magnetic_order": "ferromagnetic, undecided"}, {"method": "optB88-vdW", "program": "VASP 6.6.1", "values": {"volume": 16.23, "a": 5.063}, "minus_measured": {"volume": 0.5, "a": 0.052}, "volume_above_measured_percent": 3.2, "magnetic_order": "ferromagnetic"}, {"method": "PBE+D3", "program": "our DFT code", "values": {"volume": 15.71, "a": 5.009}, "minus_measured": {"volume": -0.02, "a": -0.002}, "volume_above_measured_percent": -0.1, "magnetic_order": "ferromagnetic, undecided", "vCPU_hours": 0.4, "longest_run": "Our DFT code, PBE+D3 single point (4 atoms, 864 k-points, spin-polarised, light settings): 40 s on 4 vCPUs (Intel Xeon)"}, {"method": "rev-vdW-DF2", "program": "VASP 6.6.1", "values": {"volume": 15.94, "a": 5.034}, "minus_measured": {"volume": 0.21, "a": 0.023}, "volume_above_measured_percent": 1.4, "magnetic_order": "ferromagnetic, undecided"}, {"method": "revPBE+D3", "program": "our DFT code", "values": {"volume": 15.61, "a": 4.998}, "minus_measured": {"volume": -0.12, "a": -0.013}, "volume_above_measured_percent": -0.8, "magnetic_order": "ferromagnetic, undecided", "vCPU_hours": 0.29, "longest_run": "Our DFT code, revPBE+D3 single point (4 atoms, 864 k-points, spin-polarised, light settings): 25 s on 4 vCPUs (AMD EPYC)"}, {"method": "rVV10", "program": "VASP 6.6.1", "values": {"volume": 16.68, "a": 5.11}, "minus_measured": {"volume": 0.95, "a": 0.099}, "volume_above_measured_percent": 6.1, "magnetic_order": "ferromagnetic, undecided"}, {"method": "vdW-DF-cx", "program": "VASP 6.6.1", "values": {"volume": 15.67, "a": 5.004}, "minus_measured": {"volume": -0.06, "a": -0.007}, "volume_above_measured_percent": -0.4, "magnetic_order": "none"}, {"method": "vdW-DF2", "program": "VASP 6.6.1", "values": {"volume": 17.82, "a": 5.224}, "minus_measured": {"volume": 2.09, "a": 0.213}, "volume_above_measured_percent": 13.3, "magnetic_order": "ferromagnetic"}, {"method": "vdW-DF3-opt2", "program": "VASP 6.6.1", "values": {"volume": 15.88, "a": 5.027}, "minus_measured": {"volume": 0.15, "a": 0.016}, "volume_above_measured_percent": 1.0, "magnetic_order": "ferromagnetic, undecided"}], "meta-GGAs": [{"method": "LAK", "program": "VASP 6.6.1", "values": {"volume": 17.42, "a": 5.184}, "minus_measured": {"volume": 1.69, "a": 0.173}, "volume_above_measured_percent": 10.7, "magnetic_order": "ferromagnetic, undecided"}, {"method": "MS2", "program": "VASP 6.6.1", "notes": ["In our tests on magnetic metals, MS2's runs in VASP on one structure settled in states up to 0.17 eV per atom apart."], "values": {"volume": 16.01, "a": 5.041}, "minus_measured": {"volume": 0.28, "a": 0.03}, "volume_above_measured_percent": 1.8, "magnetic_order": "ferromagnetic, undecided"}, {"method": "OFR2", "program": "VASP 6.6.1", "values": {"volume": 15.87, "a": 5.027}, "minus_measured": {"volume": 0.14, "a": 0.016}, "volume_above_measured_percent": 0.9, "magnetic_order": "ferromagnetic, undecided"}, {"method": "revTPSS", "program": "VASP 6.6.1", "values": {"volume": 15.88, "a": 5.027}, "minus_measured": {"volume": 0.15, "a": 0.016}, "volume_above_measured_percent": 1.0, "magnetic_order": "ferromagnetic, undecided"}, {"method": "r²SCAN", "program": "our DFT code", "values": {"volume": 16.39, "a": 5.08}, "minus_measured": {"volume": 0.66, "a": 0.069}, "volume_above_measured_percent": 4.2, "magnetic_order": "ferromagnetic, undecided", "vCPU_hours": 0.93, "longest_run": "Our DFT code, r²SCAN relaxation (4 atoms, 4,000 k-points, spin-polarised, 5 steps): 89 s on 16 vCPUs (Intel Xeon)"}, {"method": "r²SCAN", "program": "VASP 6.6.1", "values": {"volume": 16.46, "a": 5.088}, "minus_measured": {"volume": 0.73, "a": 0.077}, "volume_above_measured_percent": 4.7, "magnetic_order": "ferromagnetic"}, {"method": "r²SCAN+D3", "program": "our DFT code", "values": {"volume": 16.17, "a": 5.057}, "minus_measured": {"volume": 0.44, "a": 0.046}, "volume_above_measured_percent": 2.8, "magnetic_order": "ferromagnetic", "vCPU_hours": 0.81, "longest_run": "Our DFT code, r²SCAN+D3 relaxation (4 atoms, 4,096 k-points, spin-polarised, 5 steps): 50 s on 16 vCPUs (AMD EPYC)"}, {"method": "r²SCAN+D4", "program": "our DFT code", "values": {"volume": 16.23, "a": 5.063}, "minus_measured": {"volume": 0.5, "a": 0.052}, "volume_above_measured_percent": 3.2, "magnetic_order": "ferromagnetic", "vCPU_hours": 0.87, "longest_run": "Our DFT code, r²SCAN+D4 relaxation (4 atoms, 4,096 k-points, spin-polarised, 5 steps): 64 s on 16 vCPUs (AMD EPYC)"}, {"method": "r²SCAN+rVV10", "program": "our DFT code", "values": {"volume": 16.17, "a": 5.058}, "minus_measured": {"volume": 0.44, "a": 0.047}, "volume_above_measured_percent": 2.8, "magnetic_order": "ferromagnetic", "vCPU_hours": 1.4, "longest_run": "Our DFT code, r²SCAN+rVV10 relaxation (4 atoms, 4,096 k-points, spin-polarised, 5 steps): 2.1 min on 16 vCPUs (Intel Xeon)"}, {"method": "SCAN", "program": "VASP 6.6.1", "values": {"volume": 16.16, "a": 5.056}, "minus_measured": {"volume": 0.43, "a": 0.045}, "volume_above_measured_percent": 2.7, "magnetic_order": "ferromagnetic"}], "hybrid functionals": [{"method": "B3LYP", "program": "our DFT code", "values": {"volume": 18.05, "a": 5.247}, "minus_measured": {"volume": 2.32, "a": 0.236}, "volume_above_measured_percent": 14.8, "magnetic_order": "antiferromagnetic, undecided", "vCPU_hours": 21, "longest_run": "Our DFT code, B3LYP relaxation (8 atoms, 432 k-points, spin-polarised, 6 steps): 22 min on 16 vCPUs (AMD EPYC)"}, {"method": "HSE06", "program": "our DFT code", "values": {"volume": 17.4, "a": 5.183}, "minus_measured": {"volume": 1.67, "a": 0.172}, "volume_above_measured_percent": 10.6, "magnetic_order": "ferromagnetic, undecided", "vCPU_hours": 20, "longest_run": "Our DFT code, HSE06 relaxation (8 atoms, 432 k-points, spin-polarised, 6 steps): 28 min on 16 vCPUs (AMD EPYC)"}, {"method": "HSE06+D3", "program": "our DFT code", "values": {"volume": 16.7, "a": 5.112}, "minus_measured": {"volume": 0.97, "a": 0.101}, "volume_above_measured_percent": 6.2, "magnetic_order": "ferromagnetic, undecided", "vCPU_hours": 22, "longest_run": "Our DFT code, HSE06+D3 relaxation (8 atoms, 432 k-points, spin-polarised, 6 steps): 21 min on 16 vCPUs (AMD EPYC)"}, {"method": "HSEsol", "program": "our DFT code", "values": {"volume": 16.87, "a": 5.13}, "minus_measured": {"volume": 1.14, "a": 0.119}, "volume_above_measured_percent": 7.3, "magnetic_order": "ferromagnetic, undecided", "vCPU_hours": 14, "longest_run": "Our DFT code, HSEsol relaxation (8 atoms, 432 k-points, spin-polarised, 5 steps): 24 min on 16 vCPUs (AMD EPYC)"}, {"method": "PBE0", "program": "our DFT code", "values": {"volume": 17.47, "a": 5.19}, "minus_measured": {"volume": 1.74, "a": 0.179}, "volume_above_measured_percent": 11.1, "magnetic_order": "ferromagnetic, undecided", "vCPU_hours": 17, "longest_run": "Our DFT code, PBE0 relaxation (8 atoms, 432 k-points, spin-polarised, 5 steps): 23 min on 16 vCPUs (AMD EPYC)"}, {"method": "r²SCAN0", "program": "our DFT code", "values": {"volume": 17.57, "a": 5.199}, "minus_measured": {"volume": 1.84, "a": 0.188}, "volume_above_measured_percent": 11.7, "magnetic_order": "antiferromagnetic, undecided", "vCPU_hours": 14, "longest_run": "Our DFT code, r²SCAN0 relaxation (8 atoms, 432 k-points, spin-polarised, 5 steps): 16 min on 16 vCPUs (AMD EPYC)"}, {"method": "r²SCANh", "program": "our DFT code", "values": {"volume": 17.09, "a": 5.151}, "minus_measured": {"volume": 1.36, "a": 0.14}, "volume_above_measured_percent": 8.6, "magnetic_order": "ferromagnetic, undecided", "vCPU_hours": 12, "longest_run": "Our DFT code, r²SCANh relaxation (8 atoms, 432 k-points, spin-polarised, 5 steps): 19 min on 16 vCPUs (AMD EPYC)"}]}, "without_a_value": [{"methods": ["r²SCAN in ABINIT"], "why": "Our set-up doesn't run it."}, {"methods": ["r²SCAN-L in VASP"], "why": "It gave no result. The electrons settled in another state when the bands were calculated."}]}